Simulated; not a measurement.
{"formula": "CdO", "space_group": "Fm-3m", "property": "cell", "units": {"volume": "Å³ per atom", "a": "Å"}, "notes": ["The measured volume is a single paper's, mostly at room temperature, and other papers' can differ from it by 1 or 2%.", "A calculated cell leaves out zero-point and thermal expansion, unless its method names them.", "The starting structure is a measured one from the Crystallography Open Database, with 2 atoms in the primitive cell.", "A method without structure_from relaxed the crystal itself. Its time sums all of its runs on this crystal, with any search of magnetic orders. A method with structure_from starts from that ground state, whose runs its time leaves out, and so does one with relaxed_again_from, which then relaxes the crystal by its own method. Runs on elements and free atoms, which many crystals share, are mostly left out too. Machines differ, so like runs' times can differ severalfold. K-points are counted before symmetry."], "measured": [{"quantity": "volume", "value": 12.95, "conditions": "at an unlisted temperature", "source": "Zhang, Physics and Chemistry of Minerals, 1999; COD 9006671"}, {"quantity": "a", "value": 4.696, "conditions": "at an unlisted temperature", "source": "Zhang, Physics and Chemistry of Minerals, 1999; COD 9006671"}], "calculated": {"learned potentials": [{"method": "MACE-MPA-0 (a learned potential that was trained on PBE), at its own relaxed structure and not DFT's", "program": "UPET 0.3.1; MACE 0.3.16; ASE 3.30", "calculation": "a look by learned potentials", "values": {"volume": 13.59}, "minus_measured": {"volume": 0.64}, "vCPU_hours": 0.25, "longest_run": "The learned potentials MACE-MPA-0, PET-MAD, PET-OMat and PET-OMATPES, relaxation in each (8 atoms): 48 s on 4 vCPUs (AMD EPYC)", "time_is_shared_with": ["PET-MAD", "PET-OMATPES", "PET-OMat"]}, {"method": "PET-MAD (a learned potential that was trained on r²SCAN), at its own relaxed structure and not DFT's", "program": "UPET 0.3.1; MACE 0.3.16; ASE 3.30", "calculation": "a look by learned potentials", "values": {"volume": 13.01}, "minus_measured": {"volume": 0.06}, "vCPU_hours": 0.25, "longest_run": "The learned potentials MACE-MPA-0, PET-MAD, PET-OMat and PET-OMATPES, relaxation in each (8 atoms): 48 s on 4 vCPUs (AMD EPYC)", "time_is_shared_with": ["PET-OMATPES", "PET-OMat", "MACE-MPA-0"]}, {"method": "PET-OMat (a learned potential that was trained on PBE), at its own relaxed structure and not DFT's", "program": "UPET 0.3.1; MACE 0.3.16; ASE 3.30", "calculation": "a look by learned potentials", "values": {"volume": 13.69}, "minus_measured": {"volume": 0.74}, "vCPU_hours": 0.25, "longest_run": "The learned potentials MACE-MPA-0, PET-MAD, PET-OMat and PET-OMATPES, relaxation in each (8 atoms): 48 s on 4 vCPUs (AMD EPYC)", "time_is_shared_with": ["PET-MAD", "PET-OMATPES", "MACE-MPA-0"]}, {"method": "PET-OMATPES (a learned potential that was trained on r²SCAN), at its own relaxed structure and not DFT's", "program": "UPET 0.3.1; MACE 0.3.16; ASE 3.30", "calculation": "a look by learned potentials", "values": {"volume": 13.15}, "minus_measured": {"volume": 0.2}, "vCPU_hours": 0.25, "longest_run": "The learned potentials MACE-MPA-0, PET-MAD, PET-OMat and PET-OMATPES, relaxation in each (8 atoms): 48 s on 4 vCPUs (AMD EPYC)", "time_is_shared_with": ["PET-MAD", "PET-OMat", "MACE-MPA-0"]}], "the local density approximation": [{"method": "LDA", "program": "our DFT code", "values": {"volume": 12.44, "a": 4.634}, "minus_measured": {"volume": -0.51, "a": -0.062}, "volume_above_measured_percent": -3.9, "vCPU_hours": 0.053, "longest_run": "Our DFT code, LDA relaxation (2 atoms, 20×20×20 k-mesh, 4 steps): 17 s on 4 vCPUs (Intel Xeon)"}], "GGAs": [{"method": "AM05", "program": "VASP 6.6.1", "values": {"volume": 12.94, "a": 4.695}, "minus_measured": {"volume": -0.01, "a": -0.001}, "volume_above_measured_percent": 0.0}, {"method": "BLYP", "program": "our DFT code", "values": {"volume": 14.11, "a": 4.833}, "minus_measured": {"volume": 1.16, "a": 0.137}, "volume_above_measured_percent": 9.0, "vCPU_hours": 0.061, "longest_run": "Our DFT code, BLYP relaxation (2 atoms, 15×15×15 k-mesh, 7 steps): 20 s on 4 vCPUs (Intel Xeon)"}, {"method": "PBE", "program": "VASP 6.6.1", "values": {"volume": 13.54, "a": 4.767}, "minus_measured": {"volume": 0.59, "a": 0.071}, "volume_above_measured_percent": 4.6}, {"method": "PBE", "program": "our DFT code", "values": {"volume": 13.55, "a": 4.768}, "minus_measured": {"volume": 0.6, "a": 0.072}, "volume_above_measured_percent": 4.7, "vCPU_hours": 0.022, "longest_run": "Our DFT code, PBE relaxation (2 atoms, 20×20×20 k-mesh, 4 steps): 6 s on 4 vCPUs (Intel Xeon)"}, {"method": "PBEsol", "program": "our DFT code", "values": {"volume": 12.9, "a": 4.69}, "minus_measured": {"volume": -0.05, "a": -0.006}, "volume_above_measured_percent": -0.4, "vCPU_hours": 0.042, "longest_run": "Our DFT code, PBEsol relaxation (2 atoms, 20×20×20 k-mesh, 3 steps): 13 s on 4 vCPUs (Intel Xeon)"}, {"method": "PBEsol", "program": "VASP 6.6.1", "values": {"volume": 12.89, "a": 4.689}, "minus_measured": {"volume": -0.06, "a": -0.007}, "volume_above_measured_percent": -0.4}, {"method": "revPBE", "program": "our DFT code", "values": {"volume": 13.9, "a": 4.808}, "minus_measured": {"volume": 0.95, "a": 0.112}, "volume_above_measured_percent": 7.3, "vCPU_hours": 0.067, "longest_run": "Our DFT code, revPBE relaxation (2 atoms, 15×15×15 k-mesh, 5 steps): 23 s on 4 vCPUs (Intel Xeon)"}, {"method": "RPBE", "program": "our DFT code", "values": {"volume": 14.03, "a": 4.824}, "minus_measured": {"volume": 1.08, "a": 0.128}, "volume_above_measured_percent": 8.4, "vCPU_hours": 0.037, "longest_run": "Our DFT code, RPBE relaxation (2 atoms, 15×15×15 k-mesh, 5 steps): 8 s on 4 vCPUs (Intel Xeon)"}], "GGAs with dispersion forces": [{"method": "BEEF-vdW", "program": "VASP 6.6.1", "values": {"volume": 13.77, "a": 4.794}, "minus_measured": {"volume": 0.82, "a": 0.098}, "volume_above_measured_percent": 6.4}, {"method": "optB86b-vdW", "program": "VASP 6.6.1", "values": {"volume": 13.14, "a": 4.719}, "minus_measured": {"volume": 0.19, "a": 0.023}, "volume_above_measured_percent": 1.5}, {"method": "optB88-vdW", "program": "VASP 6.6.1", "values": {"volume": 13.33, "a": 4.742}, "minus_measured": {"volume": 0.38, "a": 0.046}, "volume_above_measured_percent": 3.0}, {"method": "PBE+D3", "program": "our DFT code", "values": {"volume": 13.2, "a": 4.727}, "minus_measured": {"volume": 0.25, "a": 0.031}, "volume_above_measured_percent": 2.0, "vCPU_hours": 0.024, "longest_run": "Our DFT code, PBE+D3 relaxation (2 atoms, 20×20×20 k-mesh, 3 steps): 4 s on 4 vCPUs (Intel Xeon)"}, {"method": "rev-vdW-DF2", "program": "VASP 6.6.1", "values": {"volume": 13.19, "a": 4.725}, "minus_measured": {"volume": 0.24, "a": 0.029}, "volume_above_measured_percent": 1.9}, {"method": "revPBE+D3", "program": "our DFT code", "values": {"volume": 13.2, "a": 4.727}, "minus_measured": {"volume": 0.25, "a": 0.031}, "volume_above_measured_percent": 2.0, "vCPU_hours": 0.044, "longest_run": "Our DFT code, revPBE+D3 relaxation (2 atoms, 15×15×15 k-mesh, 4 steps): 10 s on 4 vCPUs (Intel Xeon)"}, {"method": "rVV10", "program": "VASP 6.6.1", "values": {"volume": 13.68, "a": 4.783}, "minus_measured": {"volume": 0.73, "a": 0.087}, "volume_above_measured_percent": 5.6}, {"method": "vdW-DF-cx", "program": "VASP 6.6.1", "values": {"volume": 12.96, "a": 4.698}, "minus_measured": {"volume": 0.01, "a": 0.002}, "volume_above_measured_percent": 0.1}, {"method": "vdW-DF2", "program": "VASP 6.6.1", "values": {"volume": 14.41, "a": 4.867}, "minus_measured": {"volume": 1.46, "a": 0.171}, "volume_above_measured_percent": 11.4}, {"method": "vdW-DF3-opt2", "program": "VASP 6.6.1", "values": {"volume": 13.12, "a": 4.717}, "minus_measured": {"volume": 0.17, "a": 0.021}, "volume_above_measured_percent": 1.3}], "meta-GGAs": [{"method": "LAK", "program": "VASP 6.6.1", "values": {"volume": 13.6, "a": 4.774}, "minus_measured": {"volume": 0.65, "a": 0.078}, "volume_above_measured_percent": 5.1}, {"method": "MS2", "program": "VASP 6.6.1", "values": {"volume": 12.93, "a": 4.695}, "minus_measured": {"volume": -0.02, "a": -0.001}, "volume_above_measured_percent": -0.1}, {"method": "revTPSS", "program": "VASP 6.6.1", "values": {"volume": 13.06, "a": 4.71}, "minus_measured": {"volume": 0.11, "a": 0.014}, "volume_above_measured_percent": 0.9}, {"method": "r²SCAN", "program": "our DFT code", "values": {"volume": 13.03, "a": 4.706}, "minus_measured": {"volume": 0.08, "a": 0.01}, "volume_above_measured_percent": 0.6, "vCPU_hours": 0.02, "longest_run": "Our DFT code, r²SCAN relaxation (2 atoms, 20×20×20 k-mesh, 3 steps): 5 s on 4 vCPUs (Intel Xeon 6975P-C)"}, {"method": "r²SCAN", "program": "VASP 6.6.1", "values": {"volume": 13.03, "a": 4.706}, "minus_measured": {"volume": 0.08, "a": 0.01}, "volume_above_measured_percent": 0.7}, {"method": "r²SCAN", "program": "ABINIT 10.8.3", "values": {"volume": 13.04, "a": 4.708}, "minus_measured": {"volume": 0.09, "a": 0.012}, "volume_above_measured_percent": 0.8}, {"method": "r²SCAN+D3", "program": "our DFT code", "values": {"volume": 12.87, "a": 4.687}, "minus_measured": {"volume": -0.08, "a": -0.009}, "volume_above_measured_percent": -0.5, "vCPU_hours": 0.042, "longest_run": "Our DFT code, r²SCAN+D3 relaxation (2 atoms, 9×9×9 k-mesh, 4 steps): 12 s on 4 vCPUs (Intel Xeon)"}, {"method": "r²SCAN+D4", "program": "our DFT code", "values": {"volume": 12.91, "a": 4.692}, "minus_measured": {"volume": -0.04, "a": -0.004}, "volume_above_measured_percent": -0.3, "vCPU_hours": 0.036, "longest_run": "Our DFT code, r²SCAN+D4 relaxation (2 atoms, 9×9×9 k-mesh, 4 steps): 6 s on 4 vCPUs (Intel Xeon)"}, {"method": "r²SCAN+rVV10", "program": "our DFT code", "values": {"volume": 12.87, "a": 4.687}, "minus_measured": {"volume": -0.08, "a": -0.009}, "volume_above_measured_percent": -0.6, "vCPU_hours": 0.088, "longest_run": "Our DFT code, r²SCAN+rVV10 relaxation (2 atoms, 20×20×20 k-mesh, 3 steps): 19 s on 4 vCPUs (Intel Xeon)"}, {"method": "SCAN", "program": "VASP 6.6.1", "values": {"volume": 12.97, "a": 4.699}, "minus_measured": {"volume": 0.02, "a": 0.003}, "volume_above_measured_percent": 0.2}], "hybrid functionals": [{"method": "B3LYP", "program": "our DFT code", "values": {"volume": 13.51, "a": 4.763}, "minus_measured": {"volume": 0.56, "a": 0.067}, "volume_above_measured_percent": 4.4, "vCPU_hours": 0.38, "longest_run": "Our DFT code, B3LYP relaxation (2 atoms, 12×12×12 k-mesh, 4 steps): 74 s on 16 vCPUs (Intel Xeon)"}, {"method": "HSE06", "program": "our DFT code", "values": {"volume": 13.03, "a": 4.706}, "minus_measured": {"volume": 0.08, "a": 0.01}, "volume_above_measured_percent": 0.6, "vCPU_hours": 0.17, "longest_run": "Our DFT code, HSE06 relaxation (2 atoms, 12×12×12 k-mesh, 2 steps): 27 s on 16 vCPUs (Intel Xeon)"}, {"method": "HSE06", "program": "VASP 6.6.1", "values": {"volume": 13.02, "a": 4.705}, "minus_measured": {"volume": 0.07, "a": 0.009}, "volume_above_measured_percent": 0.5}, {"method": "HSE06+D3", "program": "our DFT code", "values": {"volume": 12.65, "a": 4.66}, "minus_measured": {"volume": -0.3, "a": -0.036}, "volume_above_measured_percent": -2.3, "vCPU_hours": 0.31, "longest_run": "Our DFT code, HSE06+D3 relaxation (2 atoms, 12×12×12 k-mesh, 4 steps): 41 s on 16 vCPUs (Intel Xeon)"}, {"method": "HSEsol", "program": "our DFT code", "values": {"volume": 12.61, "a": 4.656}, "minus_measured": {"volume": -0.34, "a": -0.04}, "volume_above_measured_percent": -2.6, "vCPU_hours": 0.76, "longest_run": "Our DFT code, HSEsol relaxation (2 atoms, 12×12×12 k-mesh, 4 steps): 2.6 min on 16 vCPUs (Intel Xeon)"}, {"method": "PBE0", "program": "our DFT code", "values": {"volume": 13.01, "a": 4.704}, "minus_measured": {"volume": 0.06, "a": 0.008}, "volume_above_measured_percent": 0.5, "vCPU_hours": 0.3, "longest_run": "Our DFT code, PBE0 relaxation (2 atoms, 12×12×12 k-mesh, 3 steps): 47 s on 16 vCPUs (Intel Xeon)"}, {"method": "r²SCAN0", "program": "our DFT code", "values": {"volume": 12.77, "a": 4.674}, "minus_measured": {"volume": -0.18, "a": -0.022}, "volume_above_measured_percent": -1.4, "vCPU_hours": 0.84, "longest_run": "Our DFT code, r²SCAN0 relaxation (2 atoms, 12×12×12 k-mesh, 4 steps): 3.0 min on 16 vCPUs (Intel Xeon)"}, {"method": "r²SCANh", "program": "our DFT code", "values": {"volume": 12.91, "a": 4.692}, "minus_measured": {"volume": -0.04, "a": -0.004}, "volume_above_measured_percent": -0.2, "vCPU_hours": 0.81, "longest_run": "Our DFT code, r²SCANh relaxation (2 atoms, 12×12×12 k-mesh, 4 steps): 2.9 min on 16 vCPUs (Intel Xeon)"}]}, "without_a_value": [{"methods": ["r²SCAN-L in VASP"], "why": "Our set-up doesn't run it."}, {"methods": ["OFR2 in VASP"], "why": "Our set-up doesn't run it."}]}